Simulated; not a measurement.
{"formula": "TbInO3", "space_group": "P6_3cm", "property": "magnetic order and moments", "units": {}, "notes": ["The measured volume is a single paper's, mostly at room temperature, and other papers' can differ from it by 1 or 2%.", "The starting structure is a measured one from the Crystallography Open Database, with 30 atoms in the primitive cell.", "Our PAW files hold the 4f electrons of Tb in the core, as those of a trivalent ion, so its 4f moments and levels are left out unless a method treats that shell by name.", "A method without structure_from relaxed the crystal itself. Its time sums all of its runs on this crystal, with any search of magnetic orders. A method with structure_from starts from that ground state, whose runs its time leaves out, and so does one with relaxed_again_from, which then relaxes the crystal by its own method. Runs on elements and free atoms, which many crystals share, are mostly left out too. Machines differ, so like runs' times can differ severalfold. K-points are counted before symmetry."], "measured": [{"quantity": "magnetic order", "value": "none", "conditions": "down to 0.1 K, by muon spin relaxation, on a polycrystal", "source": "Clark et al., arXiv:1806.08215, 2018", "remark": "The calculation holds the 4f electrons of Tb in the core, and so leaves out their moments."}], "calculated": {"the local density approximation": [{"method": "LDA, among collinear orders", "program": "our DFT code", "values": {"magnetic order": "none"}, "volume_above_measured_percent": -3.8, "vCPU_hours": 0.29, "longest_run": "Our DFT code, LDA relaxation (30 atoms, 32 k-points, 5 steps): 55 s on 4 vCPUs (AMD EPYC)"}], "GGAs": [{"method": "AM05, among collinear orders", "program": "VASP 6.6.1", "values": {"magnetic order": "none"}, "volume_above_measured_percent": -0.8}, {"method": "BLYP, among collinear orders", "program": "our DFT code", "values": {"magnetic order": "none"}, "volume_above_measured_percent": 6.0, "vCPU_hours": 0.38, "longest_run": "Our DFT code, BLYP relaxation (30 atoms, 32 k-points, 8 steps): 94 s on 4 vCPUs (AMD EPYC)"}, {"method": "PBE, among collinear orders", "program": "VASP 6.6.1", "values": {"magnetic order": "none"}, "volume_above_measured_percent": 2.6}, {"method": "PBE, among collinear orders", "program": "our DFT code", "values": {"magnetic order": "none"}, "volume_above_measured_percent": 2.8, "vCPU_hours": 0.35, "longest_run": "Our DFT code, PBE relaxation (30 atoms, 32 k-points, 7 steps): 76 s on 4 vCPUs (AMD EPYC)"}, {"method": "PBEsol, among collinear orders", "program": "our DFT code", "values": {"magnetic order": "none"}, "volume_above_measured_percent": -1.0, "vCPU_hours": 0.31, "longest_run": "Our DFT code, PBEsol relaxation (30 atoms, 32 k-points, 6 steps): 64 s on 4 vCPUs (AMD EPYC)"}, {"method": "PBEsol, among collinear orders", "program": "VASP 6.6.1", "values": {"magnetic order": "none"}, "volume_above_measured_percent": -1.1}, {"method": "revPBE, among collinear orders", "program": "our DFT code", "values": {"magnetic order": "none"}, "volume_above_measured_percent": 4.8, "vCPU_hours": 0.33, "longest_run": "Our DFT code, revPBE relaxation (30 atoms, 32 k-points, 8 steps): 95 s on 4 vCPUs (AMD EPYC)"}, {"method": "RPBE, among collinear orders", "program": "our DFT code", "values": {"magnetic order": "none"}, "volume_above_measured_percent": 5.5, "vCPU_hours": 0.31, "longest_run": "Our DFT code, RPBE relaxation (30 atoms, 32 k-points, 8 steps): 89 s on 4 vCPUs (AMD EPYC)"}], "GGAs with dispersion forces": [{"method": "BEEF-vdW, among collinear orders", "program": "VASP 6.6.1", "values": {"magnetic order": "none"}, "volume_above_measured_percent": 3.9}, {"method": "optB86b-vdW, among collinear orders", "program": "VASP 6.6.1", "values": {"magnetic order": "none"}, "volume_above_measured_percent": 0.6}, {"method": "optB88-vdW, among collinear orders", "program": "VASP 6.6.1", "values": {"magnetic order": "none"}, "volume_above_measured_percent": 1.6}, {"method": "PBE+D3, among collinear orders", "program": "our DFT code", "values": {"magnetic order": "none"}, "volume_above_measured_percent": 1.0, "vCPU_hours": 0.34, "longest_run": "Our DFT code, PBE+D3 relaxation (30 atoms, 32 k-points, 6 steps): 67 s on 4 vCPUs (AMD EPYC)"}, {"method": "rev-vdW-DF2, among collinear orders", "program": "VASP 6.6.1", "values": {"magnetic order": "none"}, "volume_above_measured_percent": 0.8}, {"method": "revPBE+D3, among collinear orders", "program": "our DFT code", "values": {"magnetic order": "none"}, "volume_above_measured_percent": 1.3, "vCPU_hours": 0.32, "longest_run": "Our DFT code, revPBE+D3 relaxation (30 atoms, 32 k-points, 6 steps): 70 s on 4 vCPUs (AMD EPYC)"}, {"method": "rVV10, among collinear orders", "program": "VASP 6.6.1", "values": {"magnetic order": "none"}, "volume_above_measured_percent": 3.8}, {"method": "vdW-DF-cx, among collinear orders", "program": "VASP 6.6.1", "values": {"magnetic order": "none"}, "volume_above_measured_percent": -0.4}, {"method": "vdW-DF2, among collinear orders", "program": "VASP 6.6.1", "values": {"magnetic order": "none"}, "volume_above_measured_percent": 7.9}, {"method": "vdW-DF3-opt2, among collinear orders", "program": "VASP 6.6.1", "values": {"magnetic order": "none"}, "volume_above_measured_percent": 0.4}], "meta-GGAs": [{"method": "LAK, among collinear orders", "program": "VASP 6.6.1", "values": {"magnetic order": "none"}, "volume_above_measured_percent": 2.6}, {"method": "MS2, among collinear orders", "program": "VASP 6.6.1", "values": {"magnetic order": "none"}, "volume_above_measured_percent": -0.9}, {"method": "revTPSS, among collinear orders", "program": "VASP 6.6.1", "values": {"magnetic order": "none"}, "volume_above_measured_percent": 0.6}, {"method": "r²SCAN+D3, among collinear orders", "program": "our DFT code", "values": {"magnetic order": "none"}, "volume_above_measured_percent": -0.9, "vCPU_hours": 0.22, "longest_run": "Our DFT code, r²SCAN+D3 single point (30 atoms, 108 k-points): 30 s on 4 vCPUs (AMD EPYC)"}, {"method": "r²SCAN+D4, among collinear orders", "program": "our DFT code", "values": {"magnetic order": "none"}, "volume_above_measured_percent": -0.8, "vCPU_hours": 0.25, "longest_run": "Our DFT code, r²SCAN+D4 single point (30 atoms, 108 k-points): 27 s on 4 vCPUs (AMD EPYC)"}, {"method": "r²SCAN+rVV10, among collinear orders", "program": "our DFT code", "values": {"magnetic order": "none"}, "volume_above_measured_percent": -1.0, "vCPU_hours": 0.45, "longest_run": "Our DFT code, r²SCAN+rVV10 single point (30 atoms, 32 k-points, spin-polarised): 34 s on 4 vCPUs (AMD EPYC)"}, {"method": "r²SCAN, among collinear orders", "program": "our DFT code", "values": {"magnetic order": "none"}, "volume_above_measured_percent": -0.1, "vCPU_hours": 0.27, "longest_run": "Our DFT code, r²SCAN single point with band energies (30 atoms, 32 k-points, bands at 40 k-points): 33 s on 16 vCPUs (AMD EPYC)"}, {"method": "r²SCAN, among collinear orders", "program": "VASP 6.6.1", "values": {"magnetic order": "none"}, "volume_above_measured_percent": -0.2}, {"method": "SCAN, among collinear orders", "program": "VASP 6.6.1", "values": {"magnetic order": "none"}, "volume_above_measured_percent": -1.1}], "hybrid functionals": [{"method": "B3LYP, among a few collinear orders from r²SCAN's search", "program": "our DFT code", "values": {"magnetic order": "none"}, "volume_above_measured_percent": 2.6, "vCPU_hours": 3.2, "longest_run": "Our DFT code, B3LYP relaxation (30 atoms, 18 k-points, 5 steps): 6.6 min on 16 vCPUs (AMD EPYC)"}, {"method": "HSE06+D3, among a few collinear orders from r²SCAN's search", "program": "our DFT code", "values": {"magnetic order": "none"}, "volume_above_measured_percent": -2.5, "vCPU_hours": 3.3, "longest_run": "Our DFT code, HSE06+D3 relaxation (30 atoms, 18 k-points, 5 steps): 6.2 min on 16 vCPUs (AMD EPYC)"}, {"method": "HSE06, among a few collinear orders from r²SCAN's search", "program": "our DFT code", "values": {"magnetic order": "none"}, "volume_above_measured_percent": -0.4, "vCPU_hours": 3.1, "longest_run": "Our DFT code, HSE06 relaxation (30 atoms, 18 k-points, 5 steps): 7.7 min on 16 vCPUs (AMD EPYC)"}, {"method": "HSEsol, among a few collinear orders from r²SCAN's search", "program": "our DFT code", "values": {"magnetic order": "none"}, "volume_above_measured_percent": -2.8, "vCPU_hours": 3.2, "longest_run": "Our DFT code, HSEsol relaxation (30 atoms, 18 k-points, 7 steps): 9.3 min on 16 vCPUs (AMD EPYC)"}, {"method": "PBE0, among a few collinear orders from r²SCAN's search", "program": "our DFT code", "values": {"magnetic order": "none"}, "volume_above_measured_percent": -0.4, "vCPU_hours": 4.1, "longest_run": "Our DFT code, PBE0 relaxation (30 atoms, 18 k-points, 5 steps): 12 min on 16 vCPUs (AMD EPYC)"}, {"method": "r²SCAN0, among a few collinear orders from r²SCAN's search", "program": "our DFT code", "values": {"magnetic order": "none"}, "volume_above_measured_percent": -1.8, "vCPU_hours": 2.5, "longest_run": "Our DFT code, r²SCAN0 relaxation (30 atoms, 18 k-points, 6 steps): 5.8 min on 16 vCPUs (AMD EPYC)"}, {"method": "r²SCANh, among a few collinear orders from r²SCAN's search", "program": "our DFT code", "values": {"magnetic order": "none"}, "volume_above_measured_percent": -0.8, "vCPU_hours": 2.2, "longest_run": "Our DFT code, r²SCANh relaxation (30 atoms, 18 k-points, 4 steps): 5.4 min on 16 vCPUs (AMD EPYC)"}]}, "without_a_value": [{"methods": ["HSE06 in VASP"], "why": "Our set-up doesn't run it."}, {"methods": ["r²SCAN in ABINIT"], "why": "Our set-up doesn't run it."}, {"methods": ["r²SCAN-L in VASP"], "why": "Our set-up doesn't run it."}, {"methods": ["OFR2 in VASP"], "why": "Our set-up doesn't run it."}]}